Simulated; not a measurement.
{"formula": "PbS", "space_group": "Fm-3m", "property": "stiffness", "units": {"bulk modulus": "GPa", "isotropic shear modulus": "GPa", "elastic constant C₁₁": "GPa", "elastic constant C₄₄": "GPa", "hardness": "GPa"}, "notes": ["Crystals usually soften as they warm, so a modulus that is measured at room temperature tends to lie below the true one at 0 K.", "A hardness depends on the load, and on the sample's defects and grain size.", "Where a quantity has two measured values, the differences are from the first that is of the same thing as the calculation.", "The starting structure is a measured one from the Crystallography Open Database, with 2 atoms in the primitive cell.", "A method without structure_from relaxed the crystal itself. Its time sums all of its runs on this crystal, with any search of magnetic orders. A method with structure_from starts from that ground state, whose runs its time leaves out, and so does one with relaxed_again_from, which then relaxes the crystal by its own method. Runs on elements and free atoms, which many crystals share, are mostly left out too. Machines differ, so like runs' times can differ severalfold. K-points are counted before symmetry."], "measured": [{"quantity": "bulk modulus", "value": 58.6, "source": "quoted by Schmitt, Treatise on Geophysics, 2015"}, {"quantity": "bulk modulus", "value": 51, "conditions": "by x-ray diffraction under pressure, on a powder", "source": "Knorr et al., arXiv:cond-mat/0210013, 2002"}, {"quantity": "isotropic shear modulus", "value": 31.9, "source": "quoted by Schmitt, Treatise on Geophysics, 2015"}, {"quantity": "isotropic Poisson's ratio", "value": 0.276, "source": "quoted by Toher et al., arXiv:1611.05714, 2016"}, {"quantity": "elastic constant C₁₁", "value": 124, "conditions": "at 300 K", "source": "quoted by Zhang et al., Physical Review B, 2009"}, {"quantity": "elastic constant C₄₄", "value": 23, "conditions": "at 300 K", "source": "quoted by Zhang et al., Physical Review B, 2009"}, {"quantity": "hardness", "value": 0.735, "conditions": "a mean Vickers hardness, by microindentation, on polished sections of the mineral", "source": "Young, thesis, 1961"}], "calculated": {"learned potentials": [{"method": "PET-OMAD, Reuss's bound at 300 K, on a structure that the potential relaxed and DFT didn't", "program": "the learned potential PET-OMAD", "relaxed_again_from": "r²SCAN+rVV10", "calculation": "quasi-harmonic phonons in a learned potential", "values": {"bulk modulus": 49.8}, "details": {"bulk modulus": "and 53.4 at 0 K without vibrations"}, "minus_measured": {"bulk modulus": -8.8}, "vCPU_hours": 0.036, "longest_run": "The learned potential PET-OMAD, relaxation, and quasi-harmonic phonons in supercells (2-atom unit cell): 23 s on 4 vCPUs (AMD EPYC)"}, {"method": "PET-OMat, Reuss's bound at 300 K, on a structure that the potential relaxed and DFT didn't", "program": "the learned potential PET-OMat", "relaxed_again_from": "r²SCAN+rVV10", "calculation": "quasi-harmonic phonons in a learned potential", "values": {"bulk modulus": 45.3}, "details": {"bulk modulus": "and 51.6 at 0 K without vibrations"}, "minus_measured": {"bulk modulus": -13.3}, "vCPU_hours": 0.03, "longest_run": "The learned potential PET-OMat, relaxation, and quasi-harmonic phonons in supercells (2-atom unit cell): 20 s on 4 vCPUs (Intel Xeon)"}], "the local density approximation": [{"method": "LDA", "program": "our DFT code", "structure_from": "LDA", "calculation": "small strains", "values": {"bulk modulus": 64.3, "isotropic shear modulus": 33.3, "isotropic Poisson's ratio": 0.279, "elastic constant C₁₁": 162, "elastic constant C₄₄": 18.3}, "minus_measured": {"bulk modulus": 5.7, "isotropic shear modulus": 1.4, "isotropic Poisson's ratio": 0.003, "elastic constant C₁₁": 38, "elastic constant C₄₄": -4.7}, "vCPU_hours": 0.0067, "longest_run": "Our DFT code, LDA relaxation in a fixed cell for the elastic constants (2 atoms, 1,024 k-points, 1 step): 3 s on 4 vCPUs (Intel Xeon)"}], "GGAs": [{"method": "AM05", "program": "VASP 6.6.1", "structure_from": "AM05", "calculation": "small strains", "values": {"bulk modulus": 58.0, "isotropic shear modulus": 32.7, "isotropic Poisson's ratio": 0.263, "elastic constant C₁₁": 142, "elastic constant C₄₄": 20.3}, "minus_measured": {"bulk modulus": -0.6, "isotropic shear modulus": 0.8, "isotropic Poisson's ratio": -0.013, "elastic constant C₁₁": 18, "elastic constant C₄₄": -2.7}}, {"method": "BLYP", "program": "our DFT code", "structure_from": "BLYP", "calculation": "small strains", "values": {"bulk modulus": 46.1, "isotropic shear modulus": 27.9, "isotropic Poisson's ratio": 0.248, "elastic constant C₁₁": 103, "elastic constant C₄₄": 20.8}, "minus_measured": {"bulk modulus": -12.5, "isotropic shear modulus": -4.0, "isotropic Poisson's ratio": -0.028, "elastic constant C₁₁": -21, "elastic constant C₄₄": -2.2}, "vCPU_hours": 0.0044, "longest_run": "Our DFT code, BLYP relaxation in a fixed cell for the elastic constants (2 atoms, 7×7×7 k-mesh, 1 step): 2 s on 4 vCPUs (Intel Xeon)"}, {"method": "PBE", "program": "our DFT code", "structure_from": "PBE", "calculation": "small strains", "values": {"bulk modulus": 53.0, "isotropic shear modulus": 30.3, "isotropic Poisson's ratio": 0.26, "elastic constant C₁₁": 125, "elastic constant C₄₄": 20.1}, "minus_measured": {"bulk modulus": -5.6, "isotropic shear modulus": -1.6, "isotropic Poisson's ratio": -0.016, "elastic constant C₁₁": 1, "elastic constant C₄₄": -2.9}, "vCPU_hours": 0.01, "longest_run": "Our DFT code, PBE relaxation in a fixed cell for the elastic constants (2 atoms, 1,024 k-points, 1 step): 5 s on 4 vCPUs (AMD EPYC)"}, {"method": "PBEsol", "program": "our DFT code", "structure_from": "PBEsol", "calculation": "small strains", "values": {"bulk modulus": 60.3, "isotropic shear modulus": 32.9, "isotropic Poisson's ratio": 0.269, "elastic constant C₁₁": 149, "elastic constant C₄₄": 19.6}, "minus_measured": {"bulk modulus": 1.7, "isotropic shear modulus": 1.0, "isotropic Poisson's ratio": -0.007, "elastic constant C₁₁": 25, "elastic constant C₄₄": -3.4}, "vCPU_hours": 0.0056, "longest_run": "Our DFT code, PBEsol relaxation in a fixed cell for the elastic constants (2 atoms, 1,024 k-points, 1 step): 3 s on 4 vCPUs (Intel Xeon)"}, {"method": "PBEsol, Reuss's bound at 300 K, on the crystal relaxed again in that", "program": "Our DFT code; the learned potential PET-OMAD; the learned potential PET-MAD; the learned potential PET-OMat", "relaxed_again_from": "r²SCAN+rVV10", "calculation": "quasi-harmonic phonons", "notes": ["Learned potentials only chose its wavevectors and screened its stability."], "values": {"bulk modulus": 56.1}, "details": {"bulk modulus": "and 60.0 at 0 K without vibrations"}, "minus_measured": {"bulk modulus": -2.5}, "vCPU_hours": 2.3, "longest_run": "Our DFT code, PBEsol single point (12 atoms, 200 k-points, 532 eV cutoff): 35 s on 16 vCPUs (Intel Xeon)"}, {"method": "revPBE", "program": "our DFT code", "structure_from": "revPBE", "calculation": "small strains", "values": {"bulk modulus": 48.8, "isotropic shear modulus": 28.8, "isotropic Poisson's ratio": 0.254, "elastic constant C₁₁": 113, "elastic constant C₄₄": 20.1}, "minus_measured": {"bulk modulus": -9.8, "isotropic shear modulus": -3.1, "isotropic Poisson's ratio": -0.022, "elastic constant C₁₁": -11, "elastic constant C₄₄": -2.9}, "vCPU_hours": 0.0067, "longest_run": "Our DFT code, revPBE relaxation in a fixed cell for the elastic constants (2 atoms, 1,024 k-points, 1 step): 3 s on 4 vCPUs (Intel Xeon)"}, {"method": "RPBE", "program": "our DFT code", "structure_from": "RPBE", "calculation": "small strains", "values": {"bulk modulus": 47.3, "isotropic shear modulus": 28.2, "isotropic Poisson's ratio": 0.251, "elastic constant C₁₁": 109, "elastic constant C₄₄": 20.1}, "minus_measured": {"bulk modulus": -11.3, "isotropic shear modulus": -3.7, "isotropic Poisson's ratio": -0.025, "elastic constant C₁₁": -15, "elastic constant C₄₄": -2.9}, "vCPU_hours": 0.0056, "longest_run": "Our DFT code, RPBE relaxation in a fixed cell for the elastic constants (2 atoms, 1,024 k-points, 1 step): 3 s on 4 vCPUs (Intel Xeon)"}], "GGAs with dispersion forces": [{"method": "BEEF-vdW", "program": "VASP 6.6.1", "structure_from": "BEEF-vdW", "calculation": "small strains", "values": {"bulk modulus": 50.4, "isotropic shear modulus": 29.2, "isotropic Poisson's ratio": 0.257, "elastic constant C₁₁": 118, "elastic constant C₄₄": 19.7}, "minus_measured": {"bulk modulus": -8.2, "isotropic shear modulus": -2.7, "isotropic Poisson's ratio": -0.019, "elastic constant C₁₁": -6, "elastic constant C₄₄": -3.3}}, {"method": "optB86b-vdW", "program": "VASP 6.6.1", "structure_from": "optB86b-vdW", "calculation": "small strains", "values": {"bulk modulus": 57.8, "isotropic shear modulus": 31.8, "isotropic Poisson's ratio": 0.267, "elastic constant C₁₁": 143, "elastic constant C₄₄": 19.1}, "minus_measured": {"bulk modulus": -0.8, "isotropic shear modulus": -0.1, "isotropic Poisson's ratio": -0.009, "elastic constant C₁₁": 19, "elastic constant C₄₄": -3.9}}, {"method": "optB88-vdW", "program": "VASP 6.6.1", "structure_from": "optB88-vdW", "calculation": "small strains", "values": {"bulk modulus": 55.8, "isotropic shear modulus": 31.0, "isotropic Poisson's ratio": 0.266, "elastic constant C₁₁": 136, "elastic constant C₄₄": 19.2}, "minus_measured": {"bulk modulus": -2.8, "isotropic shear modulus": -0.9, "isotropic Poisson's ratio": -0.01, "elastic constant C₁₁": 12, "elastic constant C₄₄": -3.8}}, {"method": "PBE+D3", "program": "our DFT code", "structure_from": "PBE+D3", "calculation": "small strains", "values": {"bulk modulus": 57.7, "isotropic shear modulus": 32.3, "isotropic Poisson's ratio": 0.264, "elastic constant C₁₁": 145, "elastic constant C₄₄": 19.3}, "minus_measured": {"bulk modulus": -0.9, "isotropic shear modulus": 0.4, "isotropic Poisson's ratio": -0.012, "elastic constant C₁₁": 21, "elastic constant C₄₄": -3.7}, "vCPU_hours": 0.012, "longest_run": "Our DFT code, PBE+D3 relaxation in a fixed cell for the elastic constants (2 atoms, 1,024 k-points, 1 step): 9 s on 4 vCPUs (Intel Xeon)"}, {"method": "rev-vdW-DF2", "program": "VASP 6.6.1", "structure_from": "rev-vdW-DF2", "calculation": "small strains", "values": {"bulk modulus": 56.7, "isotropic shear modulus": 31.6, "isotropic Poisson's ratio": 0.265, "elastic constant C₁₁": 140, "elastic constant C₄₄": 19.2}, "minus_measured": {"bulk modulus": -1.9, "isotropic shear modulus": -0.3, "isotropic Poisson's ratio": -0.011, "elastic constant C₁₁": 16, "elastic constant C₄₄": -3.8}}, {"method": "revPBE+D3", "program": "our DFT code", "structure_from": "revPBE+D3", "calculation": "small strains", "values": {"bulk modulus": 57.1, "isotropic shear modulus": 32.1, "isotropic Poisson's ratio": 0.263, "elastic constant C₁₁": 149, "elastic constant C₄₄": 18.1}, "minus_measured": {"bulk modulus": -1.5, "isotropic shear modulus": 0.2, "isotropic Poisson's ratio": -0.013, "elastic constant C₁₁": 25, "elastic constant C₄₄": -4.9}, "vCPU_hours": 0.0044, "longest_run": "Our DFT code, revPBE+D3 relaxation in a fixed cell for the elastic constants (2 atoms, 1,024 k-points, 1 step): 2 s on 4 vCPUs (Intel Xeon)"}, {"method": "rVV10", "program": "VASP 6.6.1", "structure_from": "rVV10", "calculation": "small strains", "values": {"bulk modulus": 55.7, "isotropic shear modulus": 30.5, "isotropic Poisson's ratio": 0.269, "elastic constant C₁₁": 133, "elastic constant C₄₄": 19.3}, "minus_measured": {"bulk modulus": -2.9, "isotropic shear modulus": -1.4, "isotropic Poisson's ratio": -0.007, "elastic constant C₁₁": 9, "elastic constant C₄₄": -3.7}}, {"method": "vdW-DF-cx", "program": "VASP 6.6.1", "structure_from": "vdW-DF-cx", "calculation": "small strains", "values": {"bulk modulus": 60.5, "isotropic shear modulus": 32.7, "isotropic Poisson's ratio": 0.271, "elastic constant C₁₁": 152, "elastic constant C₄₄": 18.8}, "minus_measured": {"bulk modulus": 1.9, "isotropic shear modulus": 0.8, "isotropic Poisson's ratio": -0.005, "elastic constant C₁₁": 28, "elastic constant C₄₄": -4.2}}, {"method": "vdW-DF2", "program": "VASP 6.6.1", "structure_from": "vdW-DF2", "calculation": "small strains", "values": {"bulk modulus": 46.8, "isotropic shear modulus": 27.1, "isotropic Poisson's ratio": 0.257, "elastic constant C₁₁": 107, "elastic constant C₄₄": 19.1}, "minus_measured": {"bulk modulus": -11.8, "isotropic shear modulus": -4.8, "isotropic Poisson's ratio": -0.019, "elastic constant C₁₁": -17, "elastic constant C₄₄": -3.9}}, {"method": "vdW-DF3-opt2", "program": "VASP 6.6.1", "structure_from": "vdW-DF3-opt2", "calculation": "small strains", "values": {"bulk modulus": 57.7, "isotropic shear modulus": 32.0, "isotropic Poisson's ratio": 0.266, "elastic constant C₁₁": 143, "elastic constant C₄₄": 19.2}, "minus_measured": {"bulk modulus": -0.9, "isotropic shear modulus": 0.1, "isotropic Poisson's ratio": -0.01, "elastic constant C₁₁": 19, "elastic constant C₄₄": -3.8}}], "meta-GGAs": [{"method": "LAK", "program": "VASP 6.6.1", "structure_from": "LAK", "calculation": "small strains", "values": {"bulk modulus": 52.7, "isotropic shear modulus": 29.7, "isotropic Poisson's ratio": 0.263, "elastic constant C₁₁": 117, "elastic constant C₄₄": 21.1}, "minus_measured": {"bulk modulus": -5.9, "isotropic shear modulus": -2.2, "isotropic Poisson's ratio": -0.013, "elastic constant C₁₁": -7, "elastic constant C₄₄": -1.9}}, {"method": "MS2", "program": "VASP 6.6.1", "structure_from": "MS2", "calculation": "small strains", "values": {"bulk modulus": 59.5, "isotropic shear modulus": 32.0, "isotropic Poisson's ratio": 0.272, "elastic constant C₁₁": 144, "elastic constant C₄₄": 19.4}, "minus_measured": {"bulk modulus": 0.9, "isotropic shear modulus": 0.1, "isotropic Poisson's ratio": -0.004, "elastic constant C₁₁": 20, "elastic constant C₄₄": -3.6}}, {"method": "OFR2", "program": "VASP 6.6.1", "structure_from": "OFR2", "calculation": "small strains", "values": {"bulk modulus": 61.5, "isotropic shear modulus": 32.9, "isotropic Poisson's ratio": 0.273, "elastic constant C₁₁": 150, "elastic constant C₄₄": 19.7}, "minus_measured": {"bulk modulus": 2.9, "isotropic shear modulus": 1.0, "isotropic Poisson's ratio": -0.003, "elastic constant C₁₁": 26, "elastic constant C₄₄": -3.3}}, {"method": "revTPSS", "program": "VASP 6.6.1", "structure_from": "revTPSS", "calculation": "small strains", "values": {"bulk modulus": 56.8, "isotropic shear modulus": 30.0, "isotropic Poisson's ratio": 0.276, "elastic constant C₁₁": 141, "elastic constant C₄₄": 17.4}, "minus_measured": {"bulk modulus": -1.8, "isotropic shear modulus": -1.9, "isotropic Poisson's ratio": 0.0, "elastic constant C₁₁": 17, "elastic constant C₄₄": -5.6}}, {"method": "r²SCAN", "program": "our DFT code", "structure_from": "r²SCAN", "calculation": "small strains", "values": {"bulk modulus": 57.7, "isotropic shear modulus": 32.1, "isotropic Poisson's ratio": 0.265, "elastic constant C₁₁": 138, "elastic constant C₄₄": 20.5}, "minus_measured": {"bulk modulus": -0.9, "isotropic shear modulus": 0.2, "isotropic Poisson's ratio": -0.011, "elastic constant C₁₁": 14, "elastic constant C₄₄": -2.5}, "vCPU_hours": 0.0078, "longest_run": "Our DFT code, r²SCAN relaxation in a fixed cell for the elastic constants (2 atoms, 7×7×7 k-mesh, 1 step): 4 s on 4 vCPUs (Intel Xeon)"}, {"method": "r²SCAN", "program": "VASP 6.6.1", "structure_from": "r²SCAN", "calculation": "small strains", "values": {"bulk modulus": 58.0, "isotropic shear modulus": 32.1, "isotropic Poisson's ratio": 0.266, "elastic constant C₁₁": 139, "elastic constant C₄₄": 20.5}, "minus_measured": {"bulk modulus": -0.6, "isotropic shear modulus": 0.2, "isotropic Poisson's ratio": -0.01, "elastic constant C₁₁": 15, "elastic constant C₄₄": -2.5}}, {"method": "r²SCAN+D3", "program": "our DFT code", "structure_from": "r²SCAN+D3", "calculation": "small strains", "values": {"bulk modulus": 60.3, "isotropic shear modulus": 33.3, "isotropic Poisson's ratio": 0.267, "elastic constant C₁₁": 148, "elastic constant C₄₄": 20.4}, "minus_measured": {"bulk modulus": 1.7, "isotropic shear modulus": 1.4, "isotropic Poisson's ratio": -0.009, "elastic constant C₁₁": 24, "elastic constant C₄₄": -2.6}, "vCPU_hours": 0.012, "longest_run": "Our DFT code, r²SCAN+D3 relaxation in a fixed cell for the elastic constants (2 atoms, 1,024 k-points, 1 step): 6 s on 4 vCPUs (Intel Xeon)"}, {"method": "r²SCAN+D4", "program": "our DFT code", "structure_from": "r²SCAN+D4", "calculation": "small strains", "values": {"bulk modulus": 58.9, "isotropic shear modulus": 33.0, "isotropic Poisson's ratio": 0.264, "elastic constant C₁₁": 144, "elastic constant C₄₄": 20.5}, "minus_measured": {"bulk modulus": 0.3, "isotropic shear modulus": 1.1, "isotropic Poisson's ratio": -0.012, "elastic constant C₁₁": 20, "elastic constant C₄₄": -2.5}, "vCPU_hours": 0.017, "longest_run": "Our DFT code, r²SCAN+D4 relaxation in a fixed cell for the elastic constants (2 atoms, 1,024 k-points, 1 step): 6 s on 4 vCPUs (Intel Xeon)"}, {"method": "r²SCAN+rVV10", "program": "our DFT code", "structure_from": "r²SCAN+rVV10", "calculation": "small strains", "values": {"bulk modulus": 60.8, "isotropic shear modulus": 33.1, "isotropic Poisson's ratio": 0.269, "elastic constant C₁₁": 149, "elastic constant C₄₄": 20.1}, "minus_measured": {"bulk modulus": 2.2, "isotropic shear modulus": 1.2, "isotropic Poisson's ratio": -0.007, "elastic constant C₁₁": 25, "elastic constant C₄₄": -2.9}, "vCPU_hours": 0.017, "longest_run": "Our DFT code, r²SCAN+rVV10 relaxation in a fixed cell for the elastic constants (2 atoms, 1,024 k-points, 1 step): 8 s on 4 vCPUs (Intel Xeon)"}, {"method": "r²SCAN+rVV10, Reuss's bound at 300 K", "program": "Our DFT code; the learned potential PET-OMAD; the learned potential PET-MAD; the learned potential PET-OMat", "structure_from": "r²SCAN+rVV10", "calculation": "quasi-harmonic phonons", "notes": ["Learned potentials only chose its wavevectors and screened its stability."], "values": {"bulk modulus": 56.3}, "details": {"bulk modulus": "and 60.7 at 0 K without vibrations"}, "minus_measured": {"bulk modulus": -2.3}, "vCPU_hours": 10, "longest_run": "Our DFT code, r²SCAN+rVV10 single point (12 atoms, 180 k-points, 525 eV cutoff): 2.3 min on 16 vCPUs (Intel Xeon)"}, {"method": "SCAN", "program": "VASP 6.6.1", "structure_from": "SCAN", "calculation": "small strains", "values": {"bulk modulus": 55.7, "isotropic shear modulus": 33.3, "isotropic Poisson's ratio": 0.251, "elastic constant C₁₁": 138, "elastic constant C₄₄": 21.6}, "minus_measured": {"bulk modulus": -2.9, "isotropic shear modulus": 1.4, "isotropic Poisson's ratio": -0.025, "elastic constant C₁₁": 14, "elastic constant C₄₄": -1.4}}], "hybrid functionals": [{"method": "B3LYP", "program": "our DFT code", "structure_from": "B3LYP", "calculation": "small strains in a hybrid", "notes": ["Our DFT code strained the relaxed crystal in B3LYP. Its stresses are corrected for a coarse k-mesh by runs of r²SCAN."], "values": {"bulk modulus": 52.0, "isotropic shear modulus": 30.9, "isotropic Poisson's ratio": 0.252, "elastic constant C₁₁": 117, "elastic constant C₄₄": 22.6}, "minus_measured": {"bulk modulus": -6.6, "isotropic shear modulus": -1.0, "isotropic Poisson's ratio": -0.024, "elastic constant C₁₁": -7, "elastic constant C₄₄": -0.4}, "vCPU_hours": 0.098, "longest_run": "Our DFT code, B3LYP relaxation in a fixed cell for the elastic constants (2 atoms, 5×5×5 k-mesh, 1 step): 11 s on 16 vCPUs (AMD EPYC)"}, {"method": "HSE06", "program": "our DFT code", "structure_from": "HSE06", "calculation": "small strains in HSE06", "notes": ["Our DFT code strained the relaxed crystal in HSE06. Its stresses are corrected for a coarse k-mesh by runs of r²SCAN."], "values": {"bulk modulus": 57.9, "isotropic shear modulus": 33.1, "isotropic Poisson's ratio": 0.26, "elastic constant C₁₁": 138, "elastic constant C₄₄": 21.8}, "minus_measured": {"bulk modulus": -0.7, "isotropic shear modulus": 1.2, "isotropic Poisson's ratio": -0.016, "elastic constant C₁₁": 14, "elastic constant C₄₄": -1.2}, "vCPU_hours": 0.11, "longest_run": "Our DFT code, HSE06 relaxation in a fixed cell for the elastic constants (2 atoms, 5×5×5 k-mesh, 1 step): 14 s on 16 vCPUs (Intel Xeon)"}, {"method": "HSE06+D3", "program": "our DFT code", "structure_from": "HSE06+D3", "calculation": "small strains in HSE06", "notes": ["Our DFT code strained the relaxed crystal in HSE06+D3. Its stresses are corrected for a coarse k-mesh by runs of r²SCAN+rVV10."], "values": {"bulk modulus": 64.3, "isotropic shear modulus": 35.7, "isotropic Poisson's ratio": 0.266, "elastic constant C₁₁": 164, "elastic constant C₄₄": 20.7}, "minus_measured": {"bulk modulus": 5.7, "isotropic shear modulus": 3.8, "isotropic Poisson's ratio": -0.01, "elastic constant C₁₁": 40, "elastic constant C₄₄": -2.3}, "vCPU_hours": 0.26, "longest_run": "Our DFT code, r²SCAN+rVV10 relaxation in a fixed cell for the elastic constants (2 atoms, 20×20×20 k-mesh, 1 step): 24 s on 16 vCPUs (Intel Xeon)"}, {"method": "HSEsol", "program": "our DFT code", "structure_from": "HSEsol", "calculation": "small strains in a hybrid", "notes": ["Our DFT code strained the relaxed crystal in HSEsol. Its stresses are corrected for a coarse k-mesh by runs of r²SCAN."], "values": {"bulk modulus": 63.5, "isotropic shear modulus": 35.3, "isotropic Poisson's ratio": 0.266, "elastic constant C₁₁": 155, "elastic constant C₄₄": 21.8}, "minus_measured": {"bulk modulus": 4.9, "isotropic shear modulus": 3.4, "isotropic Poisson's ratio": -0.01, "elastic constant C₁₁": 31, "elastic constant C₄₄": -1.2}, "vCPU_hours": 0.093, "longest_run": "Our DFT code, HSEsol relaxation in a fixed cell for the elastic constants (2 atoms, 6×6×6 k-mesh, 1 step): 8 s on 16 vCPUs (AMD EPYC)"}, {"method": "PBE0", "program": "our DFT code", "structure_from": "PBE0", "calculation": "small strains in a hybrid", "notes": ["Our DFT code strained the relaxed crystal in PBE0. Its stresses are corrected for a coarse k-mesh by runs of r²SCAN."], "values": {"bulk modulus": 58.6, "isotropic shear modulus": 33.2, "isotropic Poisson's ratio": 0.262, "elastic constant C₁₁": 138, "elastic constant C₄₄": 21.8}, "minus_measured": {"bulk modulus": 0.0, "isotropic shear modulus": 1.3, "isotropic Poisson's ratio": -0.014, "elastic constant C₁₁": 14, "elastic constant C₄₄": -1.2}, "vCPU_hours": 0.071, "longest_run": "Our DFT code, r²SCAN relaxation in a fixed cell for the elastic constants (2 atoms, 1,024 k-points, 1 step): 6 s on 4 vCPUs (AMD EPYC)"}, {"method": "r²SCAN0", "program": "our DFT code", "structure_from": "r²SCAN0", "calculation": "small strains in a hybrid", "notes": ["Our DFT code strained the relaxed crystal in r²SCAN0. Its stresses are corrected for a coarse k-mesh by runs of r²SCAN."], "values": {"bulk modulus": 61.0, "isotropic shear modulus": 34.1, "isotropic Poisson's ratio": 0.264, "elastic constant C₁₁": 145, "elastic constant C₄₄": 22.1}, "minus_measured": {"bulk modulus": 2.4, "isotropic shear modulus": 2.2, "isotropic Poisson's ratio": -0.012, "elastic constant C₁₁": 21, "elastic constant C₄₄": -0.9}, "vCPU_hours": 0.14, "longest_run": "Our DFT code, r²SCAN0 relaxation in a fixed cell for the elastic constants (2 atoms, 5×5×5 k-mesh, 1 step): 15 s on 16 vCPUs (AMD EPYC)"}, {"method": "r²SCANh", "program": "our DFT code", "structure_from": "r²SCANh", "calculation": "small strains in a hybrid", "notes": ["Our DFT code strained the relaxed crystal in r²SCANh. Its stresses are corrected for a coarse k-mesh by runs of r²SCAN."], "values": {"bulk modulus": 59.6, "isotropic shear modulus": 33.1, "isotropic Poisson's ratio": 0.265, "elastic constant C₁₁": 142, "elastic constant C₄₄": 21.2}, "minus_measured": {"bulk modulus": 1.0, "isotropic shear modulus": 1.2, "isotropic Poisson's ratio": -0.011, "elastic constant C₁₁": 18, "elastic constant C₄₄": -1.8}, "vCPU_hours": 0.09, "longest_run": "Our DFT code, r²SCANh relaxation in a fixed cell for the elastic constants (2 atoms, 5×5×5 k-mesh, 1 step): 8 s on 16 vCPUs (AMD EPYC)"}], "the RPA": [{"method": "RPA", "program": "VASP 6.6.1; our DFT code", "structure_from": "r²SCAN+rVV10", "calculation": "the RPA on the bulk modulus", "uncertainty_of_the_calculation": {"bulk modulus": 2.4}, "values": {"bulk modulus": 63.5}, "minus_measured": {"bulk modulus": 4.9}}]}, "without_a_value": [{"methods": ["AFQMC on the volume"], "why": "It gave no result. Starting from PBEsol's orbitals, Hartree–Fock gives it a gap of only 0.8 eV on one k-mesh, and this set-up takes the RPA on its orbitals only from a gap of 2 eV."}, {"methods": ["quasi-harmonic phonons in a learned potential (potential: PET-MAD)"], "why": "It ran, and gave no value of this that we count."}]}